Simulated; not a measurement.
{"formula": "As", "space_group": "R-3m", "property": "stiffness", "units": {"bulk modulus": "GPa", "elastic constant C₁₁": "GPa", "elastic constant C₁₂": "GPa", "elastic constant C₁₃": "GPa", "elastic constant C₃₃": "GPa", "elastic constant C₄₄": "GPa", "elastic constant C₆₆": "GPa", "hardness": "GPa"}, "notes": ["Crystals usually soften as they warm, so a modulus that is measured at room temperature tends to lie below the true one at 0 K.", "A hardness depends on the load, and on the sample's defects and grain size.", "The starting structure is a measured one from the Crystallography Open Database, with 2 atoms in the primitive cell.", "A method without structure_from relaxed the crystal itself. Its time sums all of its runs on this crystal, with any search of magnetic orders. A method with structure_from starts from that ground state, whose runs its time leaves out, and so does one with relaxed_again_from, which then relaxes the crystal by its own method. Runs on elements and free atoms, which many crystals share, are mostly left out too. Machines differ, so like runs' times can differ severalfold. K-points are counted before symmetry."], "caution": "Some of these results are doubtful; see the notes after them.", "measured": [{"quantity": "bulk modulus", "value": 41.2, "conditions": "at room temperature, by x-ray diffraction under pressure, on a single crystal", "source": "Ceppatelli et al., Journal of the American Chemical Society, 2026"}, {"quantity": "elastic constant C₁₁", "value": 130.2, "conditions": "at room temperature, by ultrasonic pulse echo, on a single crystal", "source": "Pace, thesis, 1970"}, {"quantity": "elastic constant C₁₂", "value": 30.3, "conditions": "give or take 2.1, at room temperature, by ultrasonic pulse echo, on a single crystal", "source": "Pace, thesis, 1970"}, {"quantity": "elastic constant C₁₃", "value": 64.3, "conditions": "at room temperature, by ultrasonic pulse echo, on a single crystal", "source": "Pace, thesis, 1970"}, {"quantity": "elastic constant C₃₃", "value": 58.7, "conditions": "at room temperature, by ultrasonic pulse echo, on a single crystal", "source": "Pace, thesis, 1970"}, {"quantity": "elastic constant C₄₄", "value": 22.5, "conditions": "at room temperature, by ultrasonic pulse echo, on a single crystal", "source": "Pace, thesis, 1970"}, {"quantity": "elastic constant C₆₆", "value": 50, "conditions": "at room temperature, by ultrasonic pulse echo, on a single crystal", "source": "Pace, thesis, 1970"}, {"quantity": "hardness", "value": 1.22, "conditions": "a Vickers hardness, under 0.98 N, averaging a twofold spread, by microindentation, on grains of the natural mineral", "source": "Young, thesis, 1961"}], "calculated": {"the local density approximation": [{"method": "LDA", "program": "our DFT code", "structure_from": "LDA", "calculation": "small strains", "values": {"elastic constant C₁₁": 158, "elastic constant C₁₂": 46.9, "elastic constant C₁₃": 33.0, "elastic constant C₃₃": 66.7, "elastic constant C₄₄": 56.8, "elastic constant C₆₆": 55.8}, "minus_measured": {"elastic constant C₁₁": 28, "elastic constant C₁₂": 16.6, "elastic constant C₁₃": -31.3, "elastic constant C₃₃": 8.0, "elastic constant C₄₄": 34.3, "elastic constant C₆₆": 5.8}, "vCPU_hours": 0.73, "longest_run": "Our DFT code, LDA relaxation in a fixed cell for the elastic constants (2 atoms, 22×22×22 k-mesh, 4 steps): 57 s on 16 vCPUs (Intel Xeon)", "time_is_shared_with": ["LDA, Hill's mean", "LDA, Reuss's bound, as under hydrostatic pressure"]}, {"method": "LDA, Hill's mean", "program": "our DFT code", "structure_from": "LDA", "calculation": "small strains", "values": {"bulk modulus": 61.7}, "minus_measured": {"bulk modulus": 20.5}, "vCPU_hours": 0.73, "longest_run": "Our DFT code, LDA relaxation in a fixed cell for the elastic constants (2 atoms, 22×22×22 k-mesh, 4 steps): 57 s on 16 vCPUs (Intel Xeon)", "time_is_shared_with": ["LDA, Reuss's bound, as under hydrostatic pressure", "LDA"]}, {"method": "LDA, Reuss's bound, as under hydrostatic pressure", "program": "our DFT code", "structure_from": "LDA", "calculation": "small strains", "values": {"bulk modulus": 55.7}, "minus_measured": {"bulk modulus": 14.5}, "vCPU_hours": 0.73, "longest_run": "Our DFT code, LDA relaxation in a fixed cell for the elastic constants (2 atoms, 22×22×22 k-mesh, 4 steps): 57 s on 16 vCPUs (Intel Xeon)", "time_is_shared_with": ["LDA, Hill's mean", "LDA"]}], "GGAs": [{"method": "AM05", "program": "VASP 6.6.1", "structure_from": "AM05", "calculation": "small strains", "values": {"elastic constant C₁₁": 145, "elastic constant C₁₂": 42.3, "elastic constant C₁₃": 27.2, "elastic constant C₃₃": 51.1, "elastic constant C₄₄": 49.7, "elastic constant C₆₆": 51.3}, "minus_measured": {"elastic constant C₁₁": 15, "elastic constant C₁₂": 12.0, "elastic constant C₁₃": -37.1, "elastic constant C₃₃": -7.6, "elastic constant C₄₄": 27.2, "elastic constant C₆₆": 1.3}}, {"method": "AM05, Hill's mean", "program": "VASP 6.6.1", "structure_from": "AM05", "calculation": "small strains", "values": {"bulk modulus": 52.1}, "minus_measured": {"bulk modulus": 10.9}}, {"method": "AM05, Reuss's bound, as under hydrostatic pressure", "program": "VASP 6.6.1", "structure_from": "AM05", "calculation": "small strains", "values": {"bulk modulus": 44.8}, "minus_measured": {"bulk modulus": 3.6}}, {"method": "BLYP", "program": "our DFT code", "structure_from": "BLYP", "calculation": "small strains", "qualified_as": {"elastic constant C₁₁": "from a calculation that gave no moduli", "elastic constant C₁₂": "from a calculation that gave no moduli", "elastic constant C₁₃": "from a calculation that gave no moduli", "elastic constant C₃₃": "from a calculation that gave no moduli", "elastic constant C₄₄": "from a calculation that gave no moduli", "elastic constant C₆₆": "from a calculation that gave no moduli"}, "caution": "Some of these results are doubtful; see the notes after them.", "values": {"elastic constant C₁₁": 46.1, "elastic constant C₁₂": 8.6, "elastic constant C₁₃": 0.0, "elastic constant C₃₃": 0.1, "elastic constant C₄₄": 0.0, "elastic constant C₆₆": 18.8}, "vCPU_hours": 0.04, "longest_run": "Our DFT code, BLYP relaxation in a fixed cell for the elastic constants (2 atoms, 169 k-points, 4 steps): 15 s on 4 vCPUs (Intel Xeon)"}, {"method": "PBE", "program": "our DFT code", "structure_from": "PBE", "calculation": "small strains", "values": {"elastic constant C₁₁": 121, "elastic constant C₁₂": 41.6, "elastic constant C₁₃": 27.2, "elastic constant C₃₃": 26.2, "elastic constant C₄₄": 30.1, "elastic constant C₆₆": 39.6}, "minus_measured": {"elastic constant C₁₁": -9, "elastic constant C₁₂": 11.3, "elastic constant C₁₃": -37.1, "elastic constant C₃₃": -32.5, "elastic constant C₄₄": 7.6, "elastic constant C₆₆": -10.4}, "vCPU_hours": 0.38, "longest_run": "Our DFT code, PBE relaxation in a fixed cell for the elastic constants (2 atoms, 22×22×22 k-mesh, 4 steps): 28 s on 16 vCPUs (AMD EPYC)", "time_is_shared_with": ["PBE, Hill's mean", "PBE, Reuss's bound, as under hydrostatic pressure"]}, {"method": "PBE, Hill's mean", "program": "our DFT code", "structure_from": "PBE", "calculation": "small strains", "values": {"bulk modulus": 38.6}, "minus_measured": {"bulk modulus": -2.6}, "vCPU_hours": 0.38, "longest_run": "Our DFT code, PBE relaxation in a fixed cell for the elastic constants (2 atoms, 22×22×22 k-mesh, 4 steps): 28 s on 16 vCPUs (AMD EPYC)", "time_is_shared_with": ["PBE, Reuss's bound, as under hydrostatic pressure", "PBE"]}, {"method": "PBE, Reuss's bound, as under hydrostatic pressure", "program": "our DFT code", "structure_from": "PBE", "calculation": "small strains", "values": {"bulk modulus": 26.2}, "minus_measured": {"bulk modulus": -15.0}, "vCPU_hours": 0.38, "longest_run": "Our DFT code, PBE relaxation in a fixed cell for the elastic constants (2 atoms, 22×22×22 k-mesh, 4 steps): 28 s on 16 vCPUs (AMD EPYC)", "time_is_shared_with": ["PBE, Hill's mean", "PBE"]}, {"method": "PBEsol", "program": "our DFT code", "structure_from": "PBEsol", "calculation": "small strains", "values": {"elastic constant C₁₁": 150, "elastic constant C₁₂": 44.8, "elastic constant C₁₃": 30.6, "elastic constant C₃₃": 58.3, "elastic constant C₄₄": 51.9, "elastic constant C₆₆": 52.7}, "minus_measured": {"elastic constant C₁₁": 20, "elastic constant C₁₂": 14.5, "elastic constant C₁₃": -33.7, "elastic constant C₃₃": -0.4, "elastic constant C₄₄": 29.4, "elastic constant C₆₆": 2.7}, "vCPU_hours": 0.67, "longest_run": "Our DFT code, PBEsol relaxation in a fixed cell for the elastic constants (2 atoms, 22×22×22 k-mesh, 5 steps): 67 s on 16 vCPUs (Intel Xeon)", "time_is_shared_with": ["PBEsol, Hill's mean", "PBEsol, Reuss's bound, as under hydrostatic pressure"]}, {"method": "PBEsol, Hill's mean", "program": "our DFT code", "structure_from": "PBEsol", "calculation": "small strains", "values": {"bulk modulus": 56.8}, "minus_measured": {"bulk modulus": 15.6}, "vCPU_hours": 0.67, "longest_run": "Our DFT code, PBEsol relaxation in a fixed cell for the elastic constants (2 atoms, 22×22×22 k-mesh, 5 steps): 67 s on 16 vCPUs (Intel Xeon)", "time_is_shared_with": ["PBEsol, Reuss's bound, as under hydrostatic pressure", "PBEsol"]}, {"method": "PBEsol, Reuss's bound, as under hydrostatic pressure", "program": "our DFT code", "structure_from": "PBEsol", "calculation": "small strains", "values": {"bulk modulus": 50.2}, "minus_measured": {"bulk modulus": 9.0}, "vCPU_hours": 0.67, "longest_run": "Our DFT code, PBEsol relaxation in a fixed cell for the elastic constants (2 atoms, 22×22×22 k-mesh, 5 steps): 67 s on 16 vCPUs (Intel Xeon)", "time_is_shared_with": ["PBEsol, Hill's mean", "PBEsol"]}, {"method": "revPBE", "program": "our DFT code", "structure_from": "revPBE", "calculation": "small strains", "qualified_as": {"elastic constant C₁₁": "from a calculation that gave no moduli", "elastic constant C₁₂": "from a calculation that gave no moduli", "elastic constant C₁₃": "from a calculation that gave no moduli", "elastic constant C₃₃": "from a calculation that gave no moduli", "elastic constant C₄₄": "from a calculation that gave no moduli", "elastic constant C₆₆": "from a calculation that gave no moduli"}, "caution": "Some of these results are doubtful; see the notes after them.", "values": {"elastic constant C₁₁": 61.9, "elastic constant C₁₂": 10.8, "elastic constant C₁₃": 0.0, "elastic constant C₃₃": -0.1, "elastic constant C₄₄": 0.2, "elastic constant C₆₆": 25.5}, "vCPU_hours": 0.038, "longest_run": "Our DFT code, revPBE relaxation in a fixed cell for the elastic constants (2 atoms, 242 k-points, 4 steps): 15 s on 4 vCPUs (Intel Xeon)"}, {"method": "RPBE", "program": "our DFT code", "structure_from": "RPBE", "calculation": "small strains", "qualified_as": {"elastic constant C₁₁": "from a calculation that gave no moduli", "elastic constant C₁₂": "from a calculation that gave no moduli", "elastic constant C₁₃": "from a calculation that gave no moduli", "elastic constant C₃₃": "from a calculation that gave no moduli", "elastic constant C₄₄": "from a calculation that gave no moduli", "elastic constant C₆₆": "from a calculation that gave no moduli"}, "caution": "Some of these results are doubtful; see the notes after them.", "values": {"elastic constant C₁₁": 69.0, "elastic constant C₁₂": 12.2, "elastic constant C₁₃": 0.2, "elastic constant C₃₃": 0.4, "elastic constant C₄₄": 0.2, "elastic constant C₆₆": 28.4}, "vCPU_hours": 0.04, "longest_run": "Our DFT code, RPBE relaxation in a fixed cell for the elastic constants (2 atoms, 256 k-points, 4 steps): 14 s on 4 vCPUs (Intel Xeon)"}], "GGAs with dispersion forces": [{"method": "BEEF-vdW", "program": "VASP 6.6.1", "structure_from": "BEEF-vdW", "calculation": "small strains", "caution": "Some of these results are doubtful; see the notes after them.", "values": {"elastic constant C₁₁": 90.9, "elastic constant C₁₂": 14.5, "elastic constant C₁₃": 3.5, "elastic constant C₃₃": 6.3, "elastic constant C₄₄": 0.7, "elastic constant C₆₆": 38.2}, "minus_measured": {"elastic constant C₁₁": -39.3, "elastic constant C₁₂": -15.8, "elastic constant C₁₃": -60.8, "elastic constant C₃₃": -52.4, "elastic constant C₄₄": -21.8, "elastic constant C₆₆": -11.8}}, {"method": "BEEF-vdW, Hill's mean", "program": "VASP 6.6.1", "structure_from": "BEEF-vdW", "calculation": "small strains", "caution": "Some of these results are doubtful; see the notes after them.", "values": {"bulk modulus": 15.9}, "minus_measured": {"bulk modulus": -25.3}}, {"method": "BEEF-vdW, Reuss's bound, as under hydrostatic pressure", "program": "VASP 6.6.1", "structure_from": "BEEF-vdW", "calculation": "small strains", "caution": "Some of these results are doubtful; see the notes after them.", "values": {"bulk modulus": 6.15}, "minus_measured": {"bulk modulus": -35.05}}, {"method": "optB86b-vdW", "program": "VASP 6.6.1", "structure_from": "optB86b-vdW", "calculation": "small strains", "values": {"elastic constant C₁₁": 135, "elastic constant C₁₂": 42.7, "elastic constant C₁₃": 29.5, "elastic constant C₃₃": 43.1, "elastic constant C₄₄": 42.5, "elastic constant C₆₆": 46.0}, "minus_measured": {"elastic constant C₁₁": 5, "elastic constant C₁₂": 12.4, "elastic constant C₁₃": -34.8, "elastic constant C₃₃": -15.6, "elastic constant C₄₄": 20.0, "elastic constant C₆₆": -4.0}}, {"method": "optB86b-vdW, Hill's mean", "program": "VASP 6.6.1", "structure_from": "optB86b-vdW", "calculation": "small strains", "values": {"bulk modulus": 48.9}, "minus_measured": {"bulk modulus": 7.7}}, {"method": "optB86b-vdW, Reuss's bound, as under hydrostatic pressure", "program": "VASP 6.6.1", "structure_from": "optB86b-vdW", "calculation": "small strains", "values": {"bulk modulus": 40.6}, "minus_measured": {"bulk modulus": -0.6}}, {"method": "optB88-vdW", "program": "VASP 6.6.1", "structure_from": "optB88-vdW", "calculation": "small strains", "values": {"elastic constant C₁₁": 120, "elastic constant C₁₂": 42.1, "elastic constant C₁₃": 28.9, "elastic constant C₃₃": 27.8, "elastic constant C₄₄": 30.3, "elastic constant C₆₆": 39.0}, "minus_measured": {"elastic constant C₁₁": -10, "elastic constant C₁₂": 11.8, "elastic constant C₁₃": -35.4, "elastic constant C₃₃": -30.9, "elastic constant C₄₄": 7.8, "elastic constant C₆₆": -11.0}}, {"method": "optB88-vdW, Hill's mean", "program": "VASP 6.6.1", "structure_from": "optB88-vdW", "calculation": "small strains", "values": {"bulk modulus": 39.9}, "minus_measured": {"bulk modulus": -1.3}}, {"method": "optB88-vdW, Reuss's bound, as under hydrostatic pressure", "program": "VASP 6.6.1", "structure_from": "optB88-vdW", "calculation": "small strains", "values": {"bulk modulus": 27.8}, "minus_measured": {"bulk modulus": -13.4}}, {"method": "PBE+D3", "program": "our DFT code", "structure_from": "PBE+D3", "calculation": "small strains", "values": {"elastic constant C₁₁": 150, "elastic constant C₁₂": 42.2, "elastic constant C₁₃": 29.6, "elastic constant C₃₃": 57.9, "elastic constant C₄₄": 53.7, "elastic constant C₆₆": 54.1}, "minus_measured": {"elastic constant C₁₁": 20, "elastic constant C₁₂": 11.9, "elastic constant C₁₃": -34.7, "elastic constant C₃₃": -0.8, "elastic constant C₄₄": 31.2, "elastic constant C₆₆": 4.1}, "vCPU_hours": 0.62, "longest_run": "Our DFT code, PBE+D3 relaxation in a fixed cell for the elastic constants (2 atoms, 22×22×22 k-mesh, 5 steps): 42 s on 16 vCPUs (AMD EPYC)", "time_is_shared_with": ["PBE+D3, Hill's mean", "PBE+D3, Reuss's bound, as under hydrostatic pressure"]}, {"method": "PBE+D3, Hill's mean", "program": "our DFT code", "structure_from": "PBE+D3", "calculation": "small strains", "values": {"bulk modulus": 55.9}, "minus_measured": {"bulk modulus": 14.7}, "vCPU_hours": 0.62, "longest_run": "Our DFT code, PBE+D3 relaxation in a fixed cell for the elastic constants (2 atoms, 22×22×22 k-mesh, 5 steps): 42 s on 16 vCPUs (AMD EPYC)", "time_is_shared_with": ["PBE+D3, Reuss's bound, as under hydrostatic pressure", "PBE+D3"]}, {"method": "PBE+D3, Reuss's bound, as under hydrostatic pressure", "program": "our DFT code", "structure_from": "PBE+D3", "calculation": "small strains", "values": {"bulk modulus": 49.5}, "minus_measured": {"bulk modulus": 8.3}, "vCPU_hours": 0.62, "longest_run": "Our DFT code, PBE+D3 relaxation in a fixed cell for the elastic constants (2 atoms, 22×22×22 k-mesh, 5 steps): 42 s on 16 vCPUs (AMD EPYC)", "time_is_shared_with": ["PBE+D3, Hill's mean", "PBE+D3"]}, {"method": "rev-vdW-DF2", "program": "VASP 6.6.1", "structure_from": "rev-vdW-DF2", "calculation": "small strains", "values": {"elastic constant C₁₁": 130, "elastic constant C₁₂": 41.8, "elastic constant C₁₃": 28.7, "elastic constant C₃₃": 39.0, "elastic constant C₄₄": 39.0, "elastic constant C₆₆": 44.0}, "minus_measured": {"elastic constant C₁₁": 0, "elastic constant C₁₂": 11.5, "elastic constant C₁₃": -35.6, "elastic constant C₃₃": -19.7, "elastic constant C₄₄": 16.5, "elastic constant C₆₆": -6.0}}, {"method": "rev-vdW-DF2, Hill's mean", "program": "VASP 6.6.1", "structure_from": "rev-vdW-DF2", "calculation": "small strains", "values": {"bulk modulus": 46.3}, "minus_measured": {"bulk modulus": 5.1}}, {"method": "rev-vdW-DF2, Reuss's bound, as under hydrostatic pressure", "program": "VASP 6.6.1", "structure_from": "rev-vdW-DF2", "calculation": "small strains", "values": {"bulk modulus": 37.4}, "minus_measured": {"bulk modulus": -3.8}}, {"method": "revPBE+D3", "program": "our DFT code", "structure_from": "revPBE+D3", "calculation": "small strains", "values": {"elastic constant C₁₁": 166, "elastic constant C₁₂": 39.9, "elastic constant C₁₃": 32.3, "elastic constant C₃₃": 74.6, "elastic constant C₄₄": 70.0, "elastic constant C₆₆": 63.2}, "minus_measured": {"elastic constant C₁₁": 36, "elastic constant C₁₂": 9.6, "elastic constant C₁₃": -32.0, "elastic constant C₃₃": 15.9, "elastic constant C₄₄": 47.5, "elastic constant C₆₆": 13.2}, "vCPU_hours": 0.65, "longest_run": "Our DFT code, revPBE+D3 relaxation in a fixed cell for the elastic constants (2 atoms, 22×22×22 k-mesh, 5 steps): 59 s on 16 vCPUs (Intel Xeon)", "time_is_shared_with": ["revPBE+D3, Hill's mean", "revPBE+D3, Reuss's bound, as under hydrostatic pressure"]}, {"method": "revPBE+D3, Hill's mean", "program": "our DFT code", "structure_from": "revPBE+D3", "calculation": "small strains", "values": {"bulk modulus": 63.6}, "minus_measured": {"bulk modulus": 22.4}, "vCPU_hours": 0.65, "longest_run": "Our DFT code, revPBE+D3 relaxation in a fixed cell for the elastic constants (2 atoms, 22×22×22 k-mesh, 5 steps): 59 s on 16 vCPUs (Intel Xeon)", "time_is_shared_with": ["revPBE+D3, Reuss's bound, as under hydrostatic pressure", "revPBE+D3"]}, {"method": "revPBE+D3, Reuss's bound, as under hydrostatic pressure", "program": "our DFT code", "structure_from": "revPBE+D3", "calculation": "small strains", "values": {"bulk modulus": 58.8}, "minus_measured": {"bulk modulus": 17.6}, "vCPU_hours": 0.65, "longest_run": "Our DFT code, revPBE+D3 relaxation in a fixed cell for the elastic constants (2 atoms, 22×22×22 k-mesh, 5 steps): 59 s on 16 vCPUs (Intel Xeon)", "time_is_shared_with": ["revPBE+D3, Hill's mean", "revPBE+D3"]}, {"method": "rVV10", "program": "VASP 6.6.1", "structure_from": "rVV10", "calculation": "small strains", "values": {"elastic constant C₁₁": 113, "elastic constant C₁₂": 39.7, "elastic constant C₁₃": 30.0, "elastic constant C₃₃": 32.4, "elastic constant C₄₄": 26.7, "elastic constant C₆₆": 36.9}, "minus_measured": {"elastic constant C₁₁": -17, "elastic constant C₁₂": 9.4, "elastic constant C₁₃": -34.3, "elastic constant C₃₃": -26.3, "elastic constant C₄₄": 4.2, "elastic constant C₆₆": -13.1}}, {"method": "rVV10, Hill's mean", "program": "VASP 6.6.1", "structure_from": "rVV10", "calculation": "small strains", "values": {"bulk modulus": 41.6}, "minus_measured": {"bulk modulus": 0.4}}, {"method": "rVV10, Reuss's bound, as under hydrostatic pressure", "program": "VASP 6.6.1", "structure_from": "rVV10", "calculation": "small strains", "values": {"bulk modulus": 32.3}, "minus_measured": {"bulk modulus": -8.9}}, {"method": "vdW-DF-cx", "program": "VASP 6.6.1", "structure_from": "vdW-DF-cx", "calculation": "small strains", "values": {"elastic constant C₁₁": 144, "elastic constant C₁₂": 42.7, "elastic constant C₁₃": 30.5, "elastic constant C₃₃": 54.0, "elastic constant C₄₄": 50.9, "elastic constant C₆₆": 50.8}, "minus_measured": {"elastic constant C₁₁": 14, "elastic constant C₁₂": 12.4, "elastic constant C₁₃": -33.8, "elastic constant C₃₃": -4.7, "elastic constant C₄₄": 28.4, "elastic constant C₆₆": 0.8}}, {"method": "vdW-DF-cx, Hill's mean", "program": "VASP 6.6.1", "structure_from": "vdW-DF-cx", "calculation": "small strains", "values": {"bulk modulus": 54.4}, "minus_measured": {"bulk modulus": 13.2}}, {"method": "vdW-DF-cx, Reuss's bound, as under hydrostatic pressure", "program": "VASP 6.6.1", "structure_from": "vdW-DF-cx", "calculation": "small strains", "values": {"bulk modulus": 47.6}, "minus_measured": {"bulk modulus": 6.4}}, {"method": "vdW-DF2", "program": "VASP 6.6.1", "structure_from": "vdW-DF2", "calculation": "small strains", "caution": "Some of these results are doubtful; see the notes after them.", "values": {"elastic constant C₁₁": 83.4, "elastic constant C₁₂": 23.7, "elastic constant C₁₃": 17.3, "elastic constant C₃₃": 11.3, "elastic constant C₄₄": 5.8, "elastic constant C₆₆": 29.8}, "minus_measured": {"elastic constant C₁₁": -46.8, "elastic constant C₁₂": -6.6, "elastic constant C₁₃": -47.0, "elastic constant C₃₃": -47.4, "elastic constant C₄₄": -16.7, "elastic constant C₆₆": -20.2}}, {"method": "vdW-DF2, Hill's mean", "program": "VASP 6.6.1", "structure_from": "vdW-DF2", "calculation": "small strains", "caution": "Some of these results are doubtful; see the notes after them.", "values": {"bulk modulus": 21.4}, "minus_measured": {"bulk modulus": -19.8}}, {"method": "vdW-DF2, Reuss's bound, as under hydrostatic pressure", "program": "VASP 6.6.1", "structure_from": "vdW-DF2", "calculation": "small strains", "caution": "Some of these results are doubtful; see the notes after them.", "values": {"bulk modulus": 10.1}, "minus_measured": {"bulk modulus": -31.1}}, {"method": "vdW-DF3-opt2", "program": "VASP 6.6.1", "structure_from": "vdW-DF3-opt2", "calculation": "small strains", "values": {"elastic constant C₁₁": 132, "elastic constant C₁₂": 42.2, "elastic constant C₁₃": 29.1, "elastic constant C₃₃": 41.8, "elastic constant C₄₄": 40.8, "elastic constant C₆₆": 45.1}, "minus_measured": {"elastic constant C₁₁": 2, "elastic constant C₁₂": 11.9, "elastic constant C₁₃": -35.2, "elastic constant C₃₃": -16.9, "elastic constant C₄₄": 18.3, "elastic constant C₆₆": -4.9}}, {"method": "vdW-DF3-opt2, Hill's mean", "program": "VASP 6.6.1", "structure_from": "vdW-DF3-opt2", "calculation": "small strains", "values": {"bulk modulus": 47.9}, "minus_measured": {"bulk modulus": 6.7}}, {"method": "vdW-DF3-opt2, Reuss's bound, as under hydrostatic pressure", "program": "VASP 6.6.1", "structure_from": "vdW-DF3-opt2", "calculation": "small strains", "values": {"bulk modulus": 39.5}, "minus_measured": {"bulk modulus": -1.7}}], "meta-GGAs": [{"method": "LAK", "program": "VASP 6.6.1", "structure_from": "LAK", "calculation": "small strains", "caution": "Some of these results are doubtful; see the notes after them.", "values": {"elastic constant C₁₁": 104, "elastic constant C₁₂": 19.9, "elastic constant C₁₃": 9.8, "elastic constant C₃₃": 11.6, "elastic constant C₄₄": 1.5, "elastic constant C₆₆": 41.9}, "minus_measured": {"elastic constant C₁₁": -26, "elastic constant C₁₂": -10.4, "elastic constant C₁₃": -54.5, "elastic constant C₃₃": -47.1, "elastic constant C₄₄": -21.0, "elastic constant C₆₆": -8.1}}, {"method": "LAK, Hill's mean", "program": "VASP 6.6.1", "structure_from": "LAK", "calculation": "small strains", "caution": "Some of these results are doubtful; see the notes after them.", "values": {"bulk modulus": 22.3}, "minus_measured": {"bulk modulus": -18.9}}, {"method": "LAK, Reuss's bound, as under hydrostatic pressure", "program": "VASP 6.6.1", "structure_from": "LAK", "calculation": "small strains", "caution": "Some of these results are doubtful; see the notes after them.", "values": {"bulk modulus": 11.5}, "minus_measured": {"bulk modulus": -29.7}}, {"method": "MS2", "program": "VASP 6.6.1", "structure_from": "MS2", "calculation": "small strains", "values": {"elastic constant C₁₁": 147, "elastic constant C₁₂": 45.7, "elastic constant C₁₃": 28.2, "elastic constant C₃₃": 42.9, "elastic constant C₄₄": 55.8, "elastic constant C₆₆": 50.8}, "minus_measured": {"elastic constant C₁₁": 17, "elastic constant C₁₂": 15.4, "elastic constant C₁₃": -36.1, "elastic constant C₃₃": -15.8, "elastic constant C₄₄": 33.3, "elastic constant C₆₆": 0.8}}, {"method": "MS2, Hill's mean", "program": "VASP 6.6.1", "structure_from": "MS2", "calculation": "small strains", "values": {"bulk modulus": 50.2}, "minus_measured": {"bulk modulus": 9.0}}, {"method": "MS2, Reuss's bound, as under hydrostatic pressure", "program": "VASP 6.6.1", "structure_from": "MS2", "calculation": "small strains", "values": {"bulk modulus": 40.3}, "minus_measured": {"bulk modulus": -0.9}}, {"method": "OFR2", "program": "VASP 6.6.1", "structure_from": "OFR2", "calculation": "small strains", "values": {"elastic constant C₁₁": 140, "elastic constant C₁₂": 40.0, "elastic constant C₁₃": 27.9, "elastic constant C₃₃": 45.4, "elastic constant C₄₄": 46.5, "elastic constant C₆₆": 50.1}, "minus_measured": {"elastic constant C₁₁": 10, "elastic constant C₁₂": 9.7, "elastic constant C₁₃": -36.4, "elastic constant C₃₃": -13.3, "elastic constant C₄₄": 24.0, "elastic constant C₆₆": 0.1}}, {"method": "OFR2, Hill's mean", "program": "VASP 6.6.1", "structure_from": "OFR2", "calculation": "small strains", "values": {"bulk modulus": 49.5}, "minus_measured": {"bulk modulus": 8.3}}, {"method": "OFR2, Reuss's bound, as under hydrostatic pressure", "program": "VASP 6.6.1", "structure_from": "OFR2", "calculation": "small strains", "values": {"bulk modulus": 41.6}, "minus_measured": {"bulk modulus": 0.4}}, {"method": "revTPSS", "program": "VASP 6.6.1", "structure_from": "revTPSS", "calculation": "small strains", "values": {"elastic constant C₁₁": 133, "elastic constant C₁₂": 43.5, "elastic constant C₁₃": 28.4, "elastic constant C₃₃": 38.1, "elastic constant C₄₄": 48.6, "elastic constant C₆₆": 44.8}, "minus_measured": {"elastic constant C₁₁": 3, "elastic constant C₁₂": 13.2, "elastic constant C₁₃": -35.9, "elastic constant C₃₃": -20.6, "elastic constant C₄₄": 26.1, "elastic constant C₆₆": -5.2}}, {"method": "revTPSS, Hill's mean", "program": "VASP 6.6.1", "structure_from": "revTPSS", "calculation": "small strains", "values": {"bulk modulus": 46.4}, "minus_measured": {"bulk modulus": 5.2}}, {"method": "revTPSS, Reuss's bound, as under hydrostatic pressure", "program": "VASP 6.6.1", "structure_from": "revTPSS", "calculation": "small strains", "values": {"bulk modulus": 36.7}, "minus_measured": {"bulk modulus": -4.5}}, {"method": "r²SCAN", "program": "our DFT code", "structure_from": "r²SCAN", "calculation": "small strains", "caution": "Some of these results are doubtful; see the notes after them.", "values": {"elastic constant C₁₁": 115, "elastic constant C₁₂": 20.5, "elastic constant C₁₃": 7.0, "elastic constant C₃₃": 6.6, "elastic constant C₄₄": 1.8, "elastic constant C₆₆": 47.2}, "minus_measured": {"elastic constant C₁₁": -15, "elastic constant C₁₂": -9.8, "elastic constant C₁₃": -57.3, "elastic constant C₃₃": -52.1, "elastic constant C₄₄": -20.7, "elastic constant C₆₆": -2.8}, "vCPU_hours": 0.084, "longest_run": "Our DFT code, r²SCAN relaxation in a fixed cell for the elastic constants (2 atoms, 1,323 k-points, 4 steps): 21 s on 4 vCPUs (AMD EPYC)", "time_is_shared_with": ["r²SCAN, Hill's mean", "r²SCAN, Reuss's bound, as under hydrostatic pressure"]}, {"method": "r²SCAN", "program": "VASP 6.6.1", "structure_from": "r²SCAN", "calculation": "small strains", "caution": "Some of these results are doubtful; see the notes after them.", "values": {"elastic constant C₁₁": 114, "elastic constant C₁₂": 20.3, "elastic constant C₁₃": 7.2, "elastic constant C₃₃": 7.5, "elastic constant C₄₄": 1.5, "elastic constant C₆₆": 46.9}, "minus_measured": {"elastic constant C₁₁": -16, "elastic constant C₁₂": -10.0, "elastic constant C₁₃": -57.1, "elastic constant C₃₃": -51.2, "elastic constant C₄₄": -21.0, "elastic constant C₆₆": -3.1}}, {"method": "r²SCAN+D3", "program": "our DFT code", "structure_from": "r²SCAN+D3", "calculation": "small strains", "values": {"elastic constant C₁₁": 142, "elastic constant C₁₂": 48.1, "elastic constant C₁₃": 30.6, "elastic constant C₃₃": 28.9, "elastic constant C₄₄": 41.1, "elastic constant C₆₆": 46.8}, "minus_measured": {"elastic constant C₁₁": 12, "elastic constant C₁₂": 17.8, "elastic constant C₁₃": -33.7, "elastic constant C₃₃": -29.8, "elastic constant C₄₄": 18.6, "elastic constant C₆₆": -3.2}, "vCPU_hours": 0.88, "longest_run": "Our DFT code, r²SCAN+D3 relaxation in a fixed cell for the elastic constants (2 atoms, 22×22×22 k-mesh, 4 steps): 74 s on 16 vCPUs (Intel Xeon)", "time_is_shared_with": ["r²SCAN+D3, Hill's mean", "r²SCAN+D3, Reuss's bound, as under hydrostatic pressure"]}, {"method": "r²SCAN+D3, Hill's mean", "program": "our DFT code", "structure_from": "r²SCAN+D3", "calculation": "small strains", "values": {"bulk modulus": 43.9}, "minus_measured": {"bulk modulus": 2.7}, "vCPU_hours": 0.88, "longest_run": "Our DFT code, r²SCAN+D3 relaxation in a fixed cell for the elastic constants (2 atoms, 22×22×22 k-mesh, 4 steps): 74 s on 16 vCPUs (Intel Xeon)", "time_is_shared_with": ["r²SCAN+D3, Reuss's bound, as under hydrostatic pressure", "r²SCAN+D3"]}, {"method": "r²SCAN+D3, Reuss's bound, as under hydrostatic pressure", "program": "our DFT code", "structure_from": "r²SCAN+D3", "calculation": "small strains", "values": {"bulk modulus": 28.9}, "minus_measured": {"bulk modulus": -12.3}, "vCPU_hours": 0.88, "longest_run": "Our DFT code, r²SCAN+D3 relaxation in a fixed cell for the elastic constants (2 atoms, 22×22×22 k-mesh, 4 steps): 74 s on 16 vCPUs (Intel Xeon)", "time_is_shared_with": ["r²SCAN+D3, Hill's mean", "r²SCAN+D3"]}, {"method": "r²SCAN+D4", "program": "our DFT code", "structure_from": "r²SCAN+D4", "calculation": "small strains", "values": {"elastic constant C₁₁": 136, "elastic constant C₁₂": 47.2, "elastic constant C₁₃": 31.6, "elastic constant C₃₃": 23.3, "elastic constant C₄₄": 36.2, "elastic constant C₆₆": 44.3}, "minus_measured": {"elastic constant C₁₁": 6, "elastic constant C₁₂": 16.9, "elastic constant C₁₃": -32.7, "elastic constant C₃₃": -35.4, "elastic constant C₄₄": 13.7, "elastic constant C₆₆": -5.7}, "vCPU_hours": 0.81, "longest_run": "Our DFT code, r²SCAN+D4 relaxation in a fixed cell for the elastic constants (2 atoms, 22×22×22 k-mesh, 4 steps): 63 s on 16 vCPUs (AMD EPYC)", "time_is_shared_with": ["r²SCAN+D4, Hill's mean", "r²SCAN+D4, Reuss's bound, as under hydrostatic pressure"]}, {"method": "r²SCAN+D4, Hill's mean", "program": "our DFT code", "structure_from": "r²SCAN+D4", "calculation": "small strains", "values": {"bulk modulus": 39.6}, "minus_measured": {"bulk modulus": -1.6}, "vCPU_hours": 0.81, "longest_run": "Our DFT code, r²SCAN+D4 relaxation in a fixed cell for the elastic constants (2 atoms, 22×22×22 k-mesh, 4 steps): 63 s on 16 vCPUs (AMD EPYC)", "time_is_shared_with": ["r²SCAN+D4, Reuss's bound, as under hydrostatic pressure", "r²SCAN+D4"]}, {"method": "r²SCAN+D4, Reuss's bound, as under hydrostatic pressure", "program": "our DFT code", "structure_from": "r²SCAN+D4", "calculation": "small strains", "values": {"bulk modulus": 22.0}, "minus_measured": {"bulk modulus": -19.2}, "vCPU_hours": 0.81, "longest_run": "Our DFT code, r²SCAN+D4 relaxation in a fixed cell for the elastic constants (2 atoms, 22×22×22 k-mesh, 4 steps): 63 s on 16 vCPUs (AMD EPYC)", "time_is_shared_with": ["r²SCAN+D4, Hill's mean", "r²SCAN+D4"]}, {"method": "r²SCAN+rVV10", "program": "our DFT code", "structure_from": "r²SCAN+rVV10", "calculation": "small strains", "values": {"elastic constant C₁₁": 139, "elastic constant C₁₂": 48.2, "elastic constant C₁₃": 31.6, "elastic constant C₃₃": 28.1, "elastic constant C₄₄": 39.1, "elastic constant C₆₆": 45.3}, "minus_measured": {"elastic constant C₁₁": 9, "elastic constant C₁₂": 17.9, "elastic constant C₁₃": -32.7, "elastic constant C₃₃": -30.6, "elastic constant C₄₄": 16.6, "elastic constant C₆₆": -4.7}, "vCPU_hours": 0.89, "longest_run": "Our DFT code, r²SCAN+rVV10 relaxation in a fixed cell for the elastic constants (2 atoms, 22×22×22 k-mesh, 4 steps): 64 s on 16 vCPUs (Intel Xeon)", "time_is_shared_with": ["r²SCAN+rVV10, Hill's mean", "r²SCAN+rVV10, Reuss's bound, as under hydrostatic pressure"]}, {"method": "r²SCAN+rVV10, Hill's mean", "program": "our DFT code", "structure_from": "r²SCAN+rVV10", "calculation": "small strains", "values": {"bulk modulus": 43.3}, "minus_measured": {"bulk modulus": 2.1}, "vCPU_hours": 0.89, "longest_run": "Our DFT code, r²SCAN+rVV10 relaxation in a fixed cell for the elastic constants (2 atoms, 22×22×22 k-mesh, 4 steps): 64 s on 16 vCPUs (Intel Xeon)", "time_is_shared_with": ["r²SCAN+rVV10, Reuss's bound, as under hydrostatic pressure", "r²SCAN+rVV10"]}, {"method": "r²SCAN+rVV10, Reuss's bound, as under hydrostatic pressure", "program": "our DFT code", "structure_from": "r²SCAN+rVV10", "calculation": "small strains", "values": {"bulk modulus": 27.9}, "minus_measured": {"bulk modulus": -13.3}, "vCPU_hours": 0.89, "longest_run": "Our DFT code, r²SCAN+rVV10 relaxation in a fixed cell for the elastic constants (2 atoms, 22×22×22 k-mesh, 4 steps): 64 s on 16 vCPUs (Intel Xeon)", "time_is_shared_with": ["r²SCAN+rVV10, Hill's mean", "r²SCAN+rVV10"]}, {"method": "r²SCAN, Hill's mean", "program": "our DFT code", "structure_from": "r²SCAN", "calculation": "small strains", "caution": "Some of these results are doubtful; see the notes after them.", "values": {"bulk modulus": 20.3}, "minus_measured": {"bulk modulus": -20.9}, "vCPU_hours": 0.084, "longest_run": "Our DFT code, r²SCAN relaxation in a fixed cell for the elastic constants (2 atoms, 1,323 k-points, 4 steps): 21 s on 4 vCPUs (AMD EPYC)", "time_is_shared_with": ["r²SCAN, Reuss's bound, as under hydrostatic pressure", "r²SCAN"]}, {"method": "r²SCAN, Hill's mean", "program": "VASP 6.6.1", "structure_from": "r²SCAN", "calculation": "small strains", "caution": "Some of these results are doubtful; see the notes after them.", "values": {"bulk modulus": 20.7}, "minus_measured": {"bulk modulus": -20.5}}, {"method": "r²SCAN, Reuss's bound, as under hydrostatic pressure", "program": "our DFT code", "structure_from": "r²SCAN", "calculation": "small strains", "caution": "Some of these results are doubtful; see the notes after them.", "values": {"bulk modulus": 6.6}, "minus_measured": {"bulk modulus": -34.6}, "vCPU_hours": 0.084, "longest_run": "Our DFT code, r²SCAN relaxation in a fixed cell for the elastic constants (2 atoms, 1,323 k-points, 4 steps): 21 s on 4 vCPUs (AMD EPYC)", "time_is_shared_with": ["r²SCAN, Hill's mean", "r²SCAN"]}, {"method": "r²SCAN, Reuss's bound, as under hydrostatic pressure", "program": "VASP 6.6.1", "structure_from": "r²SCAN", "calculation": "small strains", "caution": "Some of these results are doubtful; see the notes after them.", "values": {"bulk modulus": 7.5}, "minus_measured": {"bulk modulus": -33.7}}, {"method": "SCAN", "program": "VASP 6.6.1", "structure_from": "SCAN", "calculation": "small strains", "values": {"elastic constant C₁₁": 140, "elastic constant C₁₂": 46.3, "elastic constant C₁₃": 28.3, "elastic constant C₃₃": 20.8, "elastic constant C₄₄": 35.8, "elastic constant C₆₆": 46.8}, "minus_measured": {"elastic constant C₁₁": 10, "elastic constant C₁₂": 16.0, "elastic constant C₁₃": -36.0, "elastic constant C₃₃": -37.9, "elastic constant C₄₄": 13.3, "elastic constant C₆₆": -3.2}}, {"method": "SCAN, Hill's mean", "program": "VASP 6.6.1", "structure_from": "SCAN", "calculation": "small strains", "values": {"bulk modulus": 38.0}, "minus_measured": {"bulk modulus": -3.2}}, {"method": "SCAN, Reuss's bound, as under hydrostatic pressure", "program": "VASP 6.6.1", "structure_from": "SCAN", "calculation": "small strains", "values": {"bulk modulus": 19.8}, "minus_measured": {"bulk modulus": -21.4}}], "hybrid functionals": [{"method": "B3LYP", "program": "our DFT code", "structure_from": "B3LYP", "calculation": "small strains in a hybrid", "qualified_as": {"elastic constant C₁₁": "from a calculation that gave no moduli", "elastic constant C₁₂": "from a calculation that gave no moduli", "elastic constant C₁₃": "from a calculation that gave no moduli", "elastic constant C₃₃": "from a calculation that gave no moduli", "elastic constant C₄₄": "from a calculation that gave no moduli", "elastic constant C₆₆": "from a calculation that gave no moduli"}, "notes": ["Our DFT code strained the relaxed crystal in B3LYP. Its stresses are corrected for a coarse k-mesh by runs of r²SCAN."], "caution": "Some of these results are doubtful; see the notes after them.", "values": {"elastic constant C₁₁": 64.7, "elastic constant C₁₂": 11.2, "elastic constant C₁₃": 0.2, "elastic constant C₃₃": 0.2, "elastic constant C₄₄": 0.0, "elastic constant C₆₆": 26.8}, "vCPU_hours": 0.42, "longest_run": "Our DFT code, r²SCAN relaxation in a fixed cell for the elastic constants (2 atoms, 242 k-points, 5 steps): 22 s on 4 vCPUs (Intel Xeon)"}, {"method": "HSE06+D3", "program": "our DFT code", "structure_from": "HSE06+D3", "calculation": "small strains in HSE06", "notes": ["Our DFT code strained the relaxed crystal in HSE06+D3. Its stresses are corrected for a coarse k-mesh by runs of r²SCAN+rVV10."], "values": {"elastic constant C₁₁": 176, "elastic constant C₁₂": 44.8, "elastic constant C₁₃": 32.4, "elastic constant C₃₃": 68.3, "elastic constant C₄₄": 72.4, "elastic constant C₆₆": 65.8}, "minus_measured": {"elastic constant C₁₁": 46, "elastic constant C₁₂": 14.5, "elastic constant C₁₃": -31.9, "elastic constant C₃₃": 9.6, "elastic constant C₄₄": 49.9, "elastic constant C₆₆": 15.8}, "vCPU_hours": 8.6, "longest_run": "Our DFT code, HSE06+D3 relaxation in a fixed cell for the elastic constants (2 atoms, 11×11×11 k-mesh, 4 steps): 5.2 min on 16 vCPUs (AMD EPYC)", "time_is_shared_with": ["HSE06+D3, Hill's mean", "HSE06+D3, Reuss's bound, as under hydrostatic pressure"], "notes_on_the_results": {"notes": ["With 2,000 k-points on the coarse mesh in place of 1,331, the bulk and shear moduli are 64.2 and 53.3 GPa, and single strains' stiffnesses move by up to 2%."]}}, {"method": "HSE06+D3, Hill's mean", "program": "our DFT code", "structure_from": "HSE06+D3", "calculation": "small strains in HSE06", "notes": ["Our DFT code strained the relaxed crystal in HSE06+D3. Its stresses are corrected for a coarse k-mesh by runs of r²SCAN+rVV10."], "values": {"bulk modulus": 64.1}, "minus_measured": {"bulk modulus": 22.9}, "vCPU_hours": 8.6, "longest_run": "Our DFT code, HSE06+D3 relaxation in a fixed cell for the elastic constants (2 atoms, 11×11×11 k-mesh, 4 steps): 5.2 min on 16 vCPUs (AMD EPYC)", "time_is_shared_with": ["HSE06+D3, Reuss's bound, as under hydrostatic pressure", "HSE06+D3"], "notes_on_the_results": {"notes": ["With 2,000 k-points on the coarse mesh in place of 1,331, the bulk and shear moduli are 64.2 and 53.3 GPa, and single strains' stiffnesses move by up to 2%."]}}, {"method": "HSE06+D3, Reuss's bound, as under hydrostatic pressure", "program": "our DFT code", "structure_from": "HSE06+D3", "calculation": "small strains in HSE06", "notes": ["Our DFT code strained the relaxed crystal in HSE06+D3. Its stresses are corrected for a coarse k-mesh by runs of r²SCAN+rVV10."], "values": {"bulk modulus": 57.0}, "minus_measured": {"bulk modulus": 15.8}, "vCPU_hours": 8.6, "longest_run": "Our DFT code, HSE06+D3 relaxation in a fixed cell for the elastic constants (2 atoms, 11×11×11 k-mesh, 4 steps): 5.2 min on 16 vCPUs (AMD EPYC)", "time_is_shared_with": ["HSE06+D3, Hill's mean", "HSE06+D3"], "notes_on_the_results": {"notes": ["With 2,000 k-points on the coarse mesh in place of 1,331, the bulk and shear moduli are 64.2 and 53.3 GPa, and single strains' stiffnesses move by up to 2%."]}}, {"method": "HSEsol", "program": "our DFT code", "structure_from": "HSEsol", "calculation": "small strains in a hybrid", "notes": ["Our DFT code strained the relaxed crystal in HSEsol. Its stresses are corrected for a coarse k-mesh by runs of r²SCAN."], "caution": "Some of these results are doubtful; see the notes after them.", "values": {"elastic constant C₁₁": 123, "elastic constant C₁₂": 21.3, "elastic constant C₁₃": 8.1, "elastic constant C₃₃": 5.1, "elastic constant C₄₄": 1.7, "elastic constant C₆₆": 50.9}, "minus_measured": {"elastic constant C₁₁": -7, "elastic constant C₁₂": -9.0, "elastic constant C₁₃": -56.2, "elastic constant C₃₃": -53.6, "elastic constant C₄₄": -20.8, "elastic constant C₆₆": 0.9}, "vCPU_hours": 0.97, "longest_run": "Our DFT code, HSEsol relaxation in a fixed cell for the elastic constants (2 atoms, 196 k-points, 3 steps): 59 s on 16 vCPUs (AMD EPYC)", "time_is_shared_with": ["HSEsol, Hill's mean", "HSEsol, Reuss's bound, as under hydrostatic pressure"]}, {"method": "HSEsol, Hill's mean", "program": "our DFT code", "structure_from": "HSEsol", "calculation": "small strains in a hybrid", "notes": ["Our DFT code strained the relaxed crystal in HSEsol. Its stresses are corrected for a coarse k-mesh by runs of r²SCAN."], "caution": "Some of these results are doubtful; see the notes after them.", "values": {"bulk modulus": 20.6}, "minus_measured": {"bulk modulus": -20.6}, "vCPU_hours": 0.97, "longest_run": "Our DFT code, HSEsol relaxation in a fixed cell for the elastic constants (2 atoms, 196 k-points, 3 steps): 59 s on 16 vCPUs (AMD EPYC)", "time_is_shared_with": ["HSEsol, Reuss's bound, as under hydrostatic pressure", "HSEsol"]}, {"method": "HSEsol, Reuss's bound, as under hydrostatic pressure", "program": "our DFT code", "structure_from": "HSEsol", "calculation": "small strains in a hybrid", "notes": ["Our DFT code strained the relaxed crystal in HSEsol. Its stresses are corrected for a coarse k-mesh by runs of r²SCAN."], "caution": "Some of these results are doubtful; see the notes after them.", "values": {"bulk modulus": 4.95}, "minus_measured": {"bulk modulus": -36.25}, "vCPU_hours": 0.97, "longest_run": "Our DFT code, HSEsol relaxation in a fixed cell for the elastic constants (2 atoms, 196 k-points, 3 steps): 59 s on 16 vCPUs (AMD EPYC)", "time_is_shared_with": ["HSEsol, Hill's mean", "HSEsol"]}, {"method": "PBE0", "program": "our DFT code", "structure_from": "PBE0", "calculation": "small strains in a hybrid", "qualified_as": {"elastic constant C₁₁": "from a calculation that gave no moduli", "elastic constant C₁₂": "from a calculation that gave no moduli", "elastic constant C₁₃": "from a calculation that gave no moduli", "elastic constant C₃₃": "from a calculation that gave no moduli", "elastic constant C₄₄": "from a calculation that gave no moduli", "elastic constant C₆₆": "from a calculation that gave no moduli"}, "notes": ["Our DFT code strained the relaxed crystal in PBE0. Its stresses are corrected for a coarse k-mesh by runs of r²SCAN."], "caution": "Some of these results are doubtful; see the notes after them.", "values": {"elastic constant C₁₁": 108, "elastic constant C₁₂": 18.0, "elastic constant C₁₃": 1.8, "elastic constant C₃₃": 1.9, "elastic constant C₄₄": 0.3, "elastic constant C₆₆": 45.2}, "vCPU_hours": 0.37, "longest_run": "Our DFT code, PBE0 relaxation in a fixed cell for the elastic constants (2 atoms, 108 k-points, 3 steps): 23 s on 16 vCPUs (Intel Xeon)"}, {"method": "r²SCAN0", "program": "our DFT code", "structure_from": "r²SCAN0", "calculation": "small strains in a hybrid", "notes": ["Our DFT code strained the relaxed crystal in r²SCAN0. Its stresses are corrected for a coarse k-mesh by runs of r²SCAN."], "caution": "Some of these results are doubtful; see the notes after them.", "values": {"elastic constant C₁₁": 125, "elastic constant C₁₂": 20.7, "elastic constant C₁₃": 5.4, "elastic constant C₃₃": 7.1, "elastic constant C₄₄": 1.7, "elastic constant C₆₆": 52.2}, "minus_measured": {"elastic constant C₁₁": -5, "elastic constant C₁₂": -9.6, "elastic constant C₁₃": -58.9, "elastic constant C₃₃": -51.6, "elastic constant C₄₄": -20.8, "elastic constant C₆₆": 2.2}, "vCPU_hours": 0.94, "longest_run": "Our DFT code, r²SCAN0 relaxation in a fixed cell for the elastic constants (2 atoms, 196 k-points, 2 steps): 54 s on 16 vCPUs (Intel Xeon)", "time_is_shared_with": ["r²SCAN0, Hill's mean", "r²SCAN0, Reuss's bound, as under hydrostatic pressure"]}, {"method": "r²SCAN0, Hill's mean", "program": "our DFT code", "structure_from": "r²SCAN0", "calculation": "small strains in a hybrid", "notes": ["Our DFT code strained the relaxed crystal in r²SCAN0. Its stresses are corrected for a coarse k-mesh by runs of r²SCAN."], "caution": "Some of these results are doubtful; see the notes after them.", "values": {"bulk modulus": 21.3}, "minus_measured": {"bulk modulus": -19.9}, "vCPU_hours": 0.94, "longest_run": "Our DFT code, r²SCAN0 relaxation in a fixed cell for the elastic constants (2 atoms, 196 k-points, 2 steps): 54 s on 16 vCPUs (Intel Xeon)", "time_is_shared_with": ["r²SCAN0, Reuss's bound, as under hydrostatic pressure", "r²SCAN0"]}, {"method": "r²SCAN0, Reuss's bound, as under hydrostatic pressure", "program": "our DFT code", "structure_from": "r²SCAN0", "calculation": "small strains in a hybrid", "notes": ["Our DFT code strained the relaxed crystal in r²SCAN0. Its stresses are corrected for a coarse k-mesh by runs of r²SCAN."], "caution": "Some of these results are doubtful; see the notes after them.", "values": {"bulk modulus": 7.06}, "minus_measured": {"bulk modulus": -34.14}, "vCPU_hours": 0.94, "longest_run": "Our DFT code, r²SCAN0 relaxation in a fixed cell for the elastic constants (2 atoms, 196 k-points, 2 steps): 54 s on 16 vCPUs (Intel Xeon)", "time_is_shared_with": ["r²SCAN0, Hill's mean", "r²SCAN0"]}, {"method": "r²SCANh", "program": "our DFT code", "structure_from": "r²SCANh", "calculation": "small strains in a hybrid", "notes": ["Our DFT code strained the relaxed crystal in r²SCANh. Its stresses are corrected for a coarse k-mesh by runs of r²SCAN."], "caution": "Some of these results are doubtful; see the notes after them.", "values": {"elastic constant C₁₁": 120, "elastic constant C₁₂": 20.9, "elastic constant C₁₃": 7.0, "elastic constant C₃₃": 7.3, "elastic constant C₄₄": 1.8, "elastic constant C₆₆": 49.4}, "minus_measured": {"elastic constant C₁₁": -10, "elastic constant C₁₂": -9.4, "elastic constant C₁₃": -57.3, "elastic constant C₃₃": -51.4, "elastic constant C₄₄": -20.7, "elastic constant C₆₆": -0.6}, "vCPU_hours": 1.2, "longest_run": "Our DFT code, r²SCANh relaxation in a fixed cell for the elastic constants (2 atoms, 196 k-points, 3 steps): 92 s on 16 vCPUs (AMD EPYC)", "time_is_shared_with": ["r²SCANh, Hill's mean", "r²SCANh, Reuss's bound, as under hydrostatic pressure"]}, {"method": "r²SCANh, Hill's mean", "program": "our DFT code", "structure_from": "r²SCANh", "calculation": "small strains in a hybrid", "notes": ["Our DFT code strained the relaxed crystal in r²SCANh. Its stresses are corrected for a coarse k-mesh by runs of r²SCAN."], "caution": "Some of these results are doubtful; see the notes after them.", "values": {"bulk modulus": 21.2}, "minus_measured": {"bulk modulus": -20.0}, "vCPU_hours": 1.2, "longest_run": "Our DFT code, r²SCANh relaxation in a fixed cell for the elastic constants (2 atoms, 196 k-points, 3 steps): 92 s on 16 vCPUs (AMD EPYC)", "time_is_shared_with": ["r²SCANh, Reuss's bound, as under hydrostatic pressure", "r²SCANh"]}, {"method": "r²SCANh, Reuss's bound, as under hydrostatic pressure", "program": "our DFT code", "structure_from": "r²SCANh", "calculation": "small strains in a hybrid", "notes": ["Our DFT code strained the relaxed crystal in r²SCANh. Its stresses are corrected for a coarse k-mesh by runs of r²SCAN."], "caution": "Some of these results are doubtful; see the notes after them.", "values": {"bulk modulus": 7.3}, "minus_measured": {"bulk modulus": -33.9}, "vCPU_hours": 1.2, "longest_run": "Our DFT code, r²SCANh relaxation in a fixed cell for the elastic constants (2 atoms, 196 k-points, 3 steps): 92 s on 16 vCPUs (AMD EPYC)", "time_is_shared_with": ["r²SCANh, Hill's mean", "r²SCANh"]}]}, "notes_on_the_results": {"notes_on_several_methods": [{"methods": ["BLYP", "revPBE", "RPBE", "BEEF-vdW", "BEEF-vdW, Hill's mean", "BEEF-vdW, Reuss's bound, as under hydrostatic pressure", "vdW-DF2", "vdW-DF2, Hill's mean", "vdW-DF2, Reuss's bound, as under hydrostatic pressure", "LAK", "LAK, Hill's mean", "LAK, Reuss's bound, as under hydrostatic pressure", "r²SCAN", "r²SCAN, Hill's mean", "r²SCAN, Reuss's bound, as under hydrostatic pressure", "B3LYP", "HSEsol", "HSEsol, Hill's mean", "HSEsol, Reuss's bound, as under hydrostatic pressure", "PBE0", "r²SCAN0", "r²SCAN0, Hill's mean", "r²SCAN0, Reuss's bound, as under hydrostatic pressure", "r²SCANh", "r²SCANh, Hill's mean", "r²SCANh, Reuss's bound, as under hydrostatic pressure"], "note": "Its relaxation moved far from the starting structure, so its bonding may differ from the real crystal's."}, {"methods": ["BLYP", "revPBE", "RPBE", "r²SCAN", "r²SCAN, Hill's mean", "r²SCAN, Reuss's bound, as under hydrostatic pressure", "B3LYP", "HSEsol", "HSEsol, Hill's mean", "HSEsol, Reuss's bound, as under hydrostatic pressure", "PBE0", "r²SCAN0", "r²SCAN0, Hill's mean", "r²SCAN0, Reuss's bound, as under hydrostatic pressure", "r²SCANh", "r²SCANh, Hill's mean", "r²SCANh, Reuss's bound, as under hydrostatic pressure"], "note": "Its layers, chains or molecules are all but unbound in this functional, so its volume probably depends on where the relaxation stopped."}]}}